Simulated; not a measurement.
{"formula": "Eu3Sb4S9", "space_group": "Pnma", "property": "cell", "units": {"volume": "Å³ per atom", "a": "Å", "b": "Å", "c": "Å"}, "notes": ["The measured volume is a single paper's, mostly at room temperature, and other papers' can differ from it by 1 or 2%.", "A calculated cell leaves out zero-point and thermal expansion, unless its method names them.", "The starting structure is a measured one from the Crystallography Open Database, with 64 atoms in the primitive cell.", "Each ground state has the lowest of a few collinear magnetic orders, which needn't be the real crystal's.", "A method without structure_from relaxed the crystal itself. Its time sums all of its runs on this crystal, with any search of magnetic orders. A method with structure_from starts from that ground state, whose runs its time leaves out, and so does one with relaxed_again_from, which then relaxes the crystal by its own method. Runs on elements and free atoms, which many crystals share, are mostly left out too. Machines differ, so like runs' times can differ severalfold. K-points are counted before symmetry."], "notes_on_several_methods": [{"methods": ["LDA", "BLYP", "PBE", "PBEsol", "revPBE", "RPBE", "PBE+D3", "revPBE+D3", "r²SCAN", "r²SCAN+D3", "r²SCAN+rVV10"], "note": "The ground state's runs didn't search the filling of the open d or f shell, so a state of lower energy, perhaps with a gap, may have been missed."}], "caution": "Some of these results are doubtful; see the notes after them.", "measured": [{"quantity": "volume", "value": 24.77, "conditions": "at an unlisted temperature", "source": "Lemoine et al., Acta Crystallographica B 37, 1281, 1981; COD 2107038"}, {"quantity": "a", "value": 16.495, "conditions": "at an unlisted temperature", "source": "Lemoine et al., Acta Crystallographica B 37, 1281, 1981; COD 2107038"}, {"quantity": "b", "value": 4.031, "conditions": "at an unlisted temperature", "source": "Lemoine et al., Acta Crystallographica B 37, 1281, 1981; COD 2107038"}, {"quantity": "c", "value": 23.843, "conditions": "at an unlisted temperature", "source": "Lemoine et al., Acta Crystallographica B 37, 1281, 1981; COD 2107038"}], "calculated": {"the local density approximation": [{"method": "LDA", "program": "our DFT code", "values": {"volume": 22.3, "a": 15.799, "b": 3.927, "c": 23}, "minus_measured": {"volume": -2.47, "a": -0.696, "b": -0.104, "c": -0.843}, "volume_above_measured_percent": -10.0, "magnetic_order": "ferromagnetic, undecided", "vCPU_hours": 35, "longest_run": "Our DFT code, LDA single point (64 atoms, 84 k-points, spin-polarised): 23 min on 16 vCPUs (Intel Xeon)"}], "GGAs": [{"method": "BLYP", "program": "our DFT code", "caution": "Some of these results are doubtful; see the notes after them.", "values": {"volume": 27.6, "a": 17.062, "b": 4.14, "c": 25.008}, "minus_measured": {"volume": 2.83, "a": 0.567, "b": 0.109, "c": 1.165}, "volume_above_measured_percent": 11.4, "magnetic_order": "ferromagnetic, undecided", "vCPU_hours": 66, "longest_run": "Our DFT code, BLYP relaxation (64 atoms, 28 k-points, spin-polarised, 13 steps): 16 min on 16 vCPUs (AMD EPYC)"}, {"method": "PBE", "program": "our DFT code", "values": {"volume": 24.93, "a": 16.37, "b": 4.049, "c": 24.078}, "minus_measured": {"volume": 0.16, "a": -0.125, "b": 0.018, "c": 0.235}, "volume_above_measured_percent": 0.7, "magnetic_order": "ferromagnetic, undecided", "vCPU_hours": 29, "longest_run": "Our DFT code, PBE single point (64 atoms, 72 k-points, spin-polarised): 5.3 min on 16 vCPUs (AMD EPYC)"}, {"method": "PBEsol", "program": "our DFT code", "notes": ["PBEsol puts Eu's filled 4f levels too high, which narrows the gap of a compound of divalent Eu or closes it, and its volume can be 10% too small."], "values": {"volume": 23.07, "a": 15.964, "b": 3.972, "c": 23.288}, "minus_measured": {"volume": -1.7, "a": -0.531, "b": -0.059, "c": -0.555}, "volume_above_measured_percent": -6.9, "magnetic_order": "ferromagnetic, undecided", "vCPU_hours": 36, "longest_run": "Our DFT code, PBEsol single point (64 atoms, 84 k-points, spin-polarised): 7.5 min on 16 vCPUs (AMD EPYC)"}, {"method": "revPBE", "program": "our DFT code", "caution": "Some of these results are doubtful; see the notes after them.", "values": {"volume": 26.48, "a": 16.754, "b": 4.069, "c": 24.864}, "minus_measured": {"volume": 1.71, "a": 0.259, "b": 0.038, "c": 1.021}, "volume_above_measured_percent": 6.9, "magnetic_order": "ferromagnetic, undecided", "vCPU_hours": 27, "longest_run": "Our DFT code, revPBE relaxation (64 atoms, 28 k-points, spin-polarised, 9 steps): 10 min on 16 vCPUs (Intel Xeon)"}, {"method": "RPBE", "program": "our DFT code", "caution": "Some of these results are doubtful; see the notes after them.", "values": {"volume": 27.03, "a": 16.914, "b": 4.079, "c": 25.071}, "minus_measured": {"volume": 2.26, "a": 0.419, "b": 0.048, "c": 1.228}, "volume_above_measured_percent": 9.1, "magnetic_order": "ferromagnetic, undecided", "vCPU_hours": 28, "longest_run": "Our DFT code, RPBE relaxation (64 atoms, 28 k-points, spin-polarised, 11 steps): 7.9 min on 16 vCPUs (Intel Xeon)"}], "GGAs with dispersion forces": [{"method": "PBE+D3", "program": "our DFT code", "values": {"volume": 23.26, "a": 16.074, "b": 3.982, "c": 23.259}, "minus_measured": {"volume": -1.51, "a": -0.421, "b": -0.049, "c": -0.584}, "volume_above_measured_percent": -6.1, "magnetic_order": "ferromagnetic, undecided", "vCPU_hours": 34, "longest_run": "Our DFT code, PBE+D3 single point (64 atoms, 84 k-points, spin-polarised): 5.5 min on 16 vCPUs (Intel Xeon)"}, {"method": "revPBE+D3", "program": "our DFT code", "values": {"volume": 22.74, "a": 16.002, "b": 3.95, "c": 23.026}, "minus_measured": {"volume": -2.03, "a": -0.493, "b": -0.081, "c": -0.817}, "volume_above_measured_percent": -8.2, "magnetic_order": "ferromagnetic, undecided", "vCPU_hours": 29, "longest_run": "Our DFT code, revPBE+D3 single point with band energies (64 atoms, 84 k-points, bands at 54 k-points, spin-polarised): 7.5 min on 16 vCPUs (Intel Xeon)"}], "meta-GGAs": [{"method": "r²SCAN", "program": "our DFT code", "notes": ["r²SCAN can make the volume of a compound of divalent Eu 5% too small. It also binds trivalent Eu too weakly, by about 0.6 eV for each Eu atom beyond its usual error, in our test against measurement."], "values": {"volume": 24.62, "a": 16.271, "b": 4.006, "c": 24.175}, "minus_measured": {"volume": -0.15, "a": -0.224, "b": -0.025, "c": 0.332}, "volume_above_measured_percent": -0.6, "magnetic_order": "ferromagnetic, undecided", "vCPU_hours": 555, "longest_run": "Our DFT code, r²SCAN single point, with its SCF unconverged (64 atoms, 24 k-points, spin-polarised, light settings): 4.3 h on 32 vCPUs (AMD EPYC)"}, {"method": "r²SCAN+D3", "program": "our DFT code", "notes": ["r²SCAN can make the volume of a compound of divalent Eu 5% too small. It also binds trivalent Eu too weakly, by about 0.6 eV for each Eu atom beyond its usual error, in our test against measurement."], "values": {"volume": 23.9, "a": 16.245, "b": 3.985, "c": 23.623}, "minus_measured": {"volume": -0.87, "a": -0.25, "b": -0.046, "c": -0.22}, "volume_above_measured_percent": -3.5, "magnetic_order": "ferromagnetic, undecided", "vCPU_hours": 2453, "longest_run": "Our DFT code, r²SCAN+D3 single point (64 atoms, 28 k-points, spin-polarised, light settings): 6.5 h on 32 vCPUs (Intel Xeon)"}, {"method": "r²SCAN+rVV10", "program": "our DFT code", "notes": ["r²SCAN can make the volume of a compound of divalent Eu 5% too small. It also binds trivalent Eu too weakly, by about 0.6 eV for each Eu atom beyond its usual error, in our test against measurement."], "values": {"volume": 23.97, "a": 16.252, "b": 3.993, "c": 23.639}, "minus_measured": {"volume": -0.8, "a": -0.243, "b": -0.038, "c": -0.204}, "volume_above_measured_percent": -3.2, "magnetic_order": "ferromagnetic, undecided", "vCPU_hours": 3578, "longest_run": "Our DFT code, r²SCAN+rVV10 relaxation (64 atoms, 28 k-points, spin-polarised, 14 steps): 5.4 h on 32 vCPUs (AMD EPYC)"}], "hybrid functionals": [{"method": "B3LYP", "program": "our DFT code", "caution": "Some of these results are doubtful; see the notes after them.", "values": {"volume": 27.2, "a": 17.174, "b": 4.035, "c": 25.114}, "minus_measured": {"volume": 2.43, "a": 0.679, "b": 0.004, "c": 1.271}, "volume_above_measured_percent": 9.8, "magnetic_order": "ferromagnetic, undecided", "vCPU_hours": 1861, "longest_run": "Our DFT code, r²SCAN single point, with its SCF unconverged (64 atoms, 72 k-points, spin-polarised): 5.2 h on 16 vCPUs (Intel Xeon)"}, {"method": "HSE06", "program": "our DFT code", "values": {"volume": 25.0, "a": 16.569, "b": 3.964, "c": 24.368}, "minus_measured": {"volume": 0.23, "a": 0.074, "b": -0.067, "c": 0.525}, "volume_above_measured_percent": 0.9, "magnetic_order": "ferromagnetic, undecided", "vCPU_hours": 1789, "longest_run": "Our DFT code, r²SCAN single point, with its SCF unconverged (64 atoms, 72 k-points, spin-polarised): 5.2 h on 16 vCPUs (Intel Xeon)"}, {"method": "HSE06+D3", "program": "our DFT code", "values": {"volume": 23.04, "a": 16.222, "b": 3.89, "c": 23.365}, "minus_measured": {"volume": -1.73, "a": -0.273, "b": -0.141, "c": -0.478}, "volume_above_measured_percent": -7.0, "magnetic_order": "ferromagnetic, undecided", "vCPU_hours": 4908, "longest_run": "Our DFT code, r²SCAN+rVV10 single point, with its SCF unconverged (64 atoms, 72 k-points, spin-polarised): 15 h on 32 vCPUs (AMD EPYC)"}, {"method": "HSEsol", "program": "our DFT code", "values": {"volume": 23.75, "a": 16.323, "b": 3.922, "c": 23.747}, "minus_measured": {"volume": -1.02, "a": -0.172, "b": -0.109, "c": -0.096}, "volume_above_measured_percent": -4.1, "magnetic_order": "ferromagnetic, undecided", "vCPU_hours": 2581, "longest_run": "Our DFT code, r²SCAN single point, with its SCF unconverged (64 atoms, 72 k-points, spin-polarised): 5.2 h on 16 vCPUs (Intel Xeon)"}, {"method": "PBE0", "program": "our DFT code", "values": {"volume": 24.98, "a": 16.565, "b": 3.961, "c": 24.365}, "minus_measured": {"volume": 0.21, "a": 0.07, "b": -0.07, "c": 0.522}, "volume_above_measured_percent": 0.9, "magnetic_order": "ferromagnetic, undecided", "vCPU_hours": 1789, "longest_run": "Our DFT code, r²SCAN single point, with its SCF unconverged (64 atoms, 72 k-points, spin-polarised): 5.2 h on 16 vCPUs (Intel Xeon)"}, {"method": "r²SCAN0", "program": "our DFT code", "values": {"volume": 24.83, "a": 16.562, "b": 3.955, "c": 24.262}, "minus_measured": {"volume": 0.06, "a": 0.067, "b": -0.076, "c": 0.419}, "volume_above_measured_percent": 0.2, "magnetic_order": "ferromagnetic, undecided", "vCPU_hours": 1777, "longest_run": "Our DFT code, r²SCAN single point, with its SCF unconverged (64 atoms, 72 k-points, spin-polarised): 5.2 h on 16 vCPUs (Intel Xeon)"}, {"method": "r²SCANh", "program": "our DFT code", "values": {"volume": 24.76, "a": 16.497, "b": 3.965, "c": 24.231}, "minus_measured": {"volume": -0.01, "a": 0.002, "b": -0.066, "c": 0.388}, "volume_above_measured_percent": 0.0, "magnetic_order": "ferromagnetic, undecided", "vCPU_hours": 1915, "longest_run": "Our DFT code, r²SCAN single point, with its SCF unconverged (64 atoms, 72 k-points, spin-polarised): 5.2 h on 16 vCPUs (Intel Xeon)"}]}, "without_a_value": [{"methods": ["r²SCAN+D4 in our DFT code", "AM05 in VASP", "BEEF-vdW in VASP", "vdW-DF2 in VASP", "rev-vdW-DF2 in VASP", "optB86b-vdW in VASP", "optB88-vdW in VASP", "vdW-DF-cx in VASP", "vdW-DF3-opt2 in VASP", "rVV10 in VASP", "LAK in VASP", "PBEsol in VASP", "r²SCAN in VASP", "r²SCAN in ABINIT", "PBE in VASP"], "why": "It gave no result. It was stopped before it finished."}, {"methods": ["SCAN in VASP"], "why": "Our set-up doesn't run it."}, {"methods": ["revTPSS in VASP"], "why": "Our set-up doesn't run it."}, {"methods": ["MS2 in VASP"], "why": "Our set-up doesn't run it."}, {"methods": ["r²SCAN-L in VASP"], "why": "Our set-up doesn't run it."}, {"methods": ["OFR2 in VASP"], "why": "Our set-up doesn't run it."}], "notes_on_the_results": {"notes_on_several_methods": [{"methods": ["BLYP", "revPBE", "RPBE", "B3LYP"], "note": "Its relaxation moved far from the starting structure, so its bonding may differ from the real crystal's."}]}}